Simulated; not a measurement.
{"formula": "LaSbS2Br2", "space_group": "P2_1/c", "property": "cell", "units": {"volume": "Å³ per atom", "a": "Å", "b": "Å", "c": "Å", "β": "degrees"}, "notes": ["The measured volume is a single paper's, mostly at room temperature, and other papers' can differ from it by 1 or 2%.", "A calculated cell leaves out zero-point and thermal expansion, unless its method names them.", "The starting structure is a measured one from the Crystallography Open Database, with 48 atoms in the primitive cell.", "The measured cell has been carried to the calculated one's setting, which needn't be its paper's.", "A method without structure_from relaxed the crystal itself. Its time sums all of its runs on this crystal, with any search of magnetic orders. A method with structure_from starts from that ground state, whose runs its time leaves out, and so does one with relaxed_again_from, which then relaxes the crystal by its own method. Runs on elements and free atoms, which many crystals share, are mostly left out too. Machines differ, so like runs' times can differ severalfold. K-points are counted before symmetry."], "caution": "Some of these results are doubtful; see the notes after them.", "measured": [{"quantity": "volume", "value": 28.48, "conditions": "at an unlisted temperature", "source": "Gout et al., Journal of Solid State Chemistry 158, 218, 2001; COD 1526152"}, {"quantity": "a", "value": 8.785, "conditions": "at an unlisted temperature", "source": "Gout et al., Journal of Solid State Chemistry 158, 218, 2001; COD 1526152"}, {"quantity": "b", "value": 9.236, "conditions": "at an unlisted temperature", "source": "Gout et al., Journal of Solid State Chemistry 158, 218, 2001; COD 1526152"}, {"quantity": "c", "value": 17.372, "conditions": "at an unlisted temperature", "source": "Gout et al., Journal of Solid State Chemistry 158, 218, 2001; COD 1526152"}, {"quantity": "β", "value": 104.09, "conditions": "at an unlisted temperature", "source": "Gout et al., Journal of Solid State Chemistry 158, 218, 2001; COD 1526152"}], "calculated": {"the local density approximation": [{"method": "LDA", "program": "our DFT code", "values": {"volume": 26.06, "a": 8.647, "b": 9.032, "c": 16.558, "β": 104.65}, "minus_measured": {"volume": -2.42, "a": -0.138, "b": -0.204, "c": -0.814, "β": 0.56}, "volume_above_measured_percent": -8.5, "vCPU_hours": 0.94, "longest_run": "Our DFT code, LDA single point with band energies (48 atoms, 12 k-points, bands at 38 k-points): 61 s on 16 vCPUs (Intel Xeon)"}], "GGAs": [{"method": "AM05", "program": "VASP 6.6.1", "values": {"volume": 28.77, "a": 8.711, "b": 9.245, "c": 17.652, "β": 103.76}, "minus_measured": {"volume": 0.29, "a": -0.074, "b": 0.009, "c": 0.28, "β": -0.33}, "volume_above_measured_percent": 1.0}, {"method": "BLYP", "program": "our DFT code", "caution": "Some of these results are doubtful; see the notes after them.", "values": {"volume": 39.68, "a": 8.879, "b": 9.555, "c": 23.598, "β": 107.95}, "minus_measured": {"volume": 11.2, "a": 0.094, "b": 0.319, "c": 6.226, "β": 3.86}, "volume_above_measured_percent": 39.3, "vCPU_hours": 1.6, "longest_run": "Our DFT code, BLYP relaxation (48 atoms, 12 k-points, 16 steps): 99 s on 16 vCPUs (AMD EPYC)"}, {"method": "PBE", "program": "VASP 6.6.1", "values": {"volume": 30.94, "a": 8.768, "b": 9.382, "c": 18.554, "β": 103.31}, "minus_measured": {"volume": 2.46, "a": -0.017, "b": 0.146, "c": 1.182, "β": -0.78}, "volume_above_measured_percent": 8.6}, {"method": "PBE", "program": "our DFT code", "values": {"volume": 30.62, "a": 8.775, "b": 9.388, "c": 18.347, "β": 103.49}, "minus_measured": {"volume": 2.14, "a": -0.01, "b": 0.152, "c": 0.975, "β": -0.6}, "volume_above_measured_percent": 7.5, "vCPU_hours": 1.6, "longest_run": "Our DFT code, PBE relaxation (48 atoms, 12 k-points, 10 steps): 88 s on 16 vCPUs (Intel Xeon)"}, {"method": "PBEsol", "program": "our DFT code", "values": {"volume": 27.27, "a": 8.713, "b": 9.164, "c": 16.928, "β": 104.43}, "minus_measured": {"volume": -1.21, "a": -0.072, "b": -0.072, "c": -0.444, "β": 0.34}, "volume_above_measured_percent": -4.3, "vCPU_hours": 1.6, "longest_run": "Our DFT code, PBEsol single point with band energies (48 atoms, 12 k-points, bands at 38 k-points): 2.0 min on 16 vCPUs (Intel Xeon)"}, {"method": "PBEsol", "program": "VASP 6.6.1", "values": {"volume": 27.33, "a": 8.714, "b": 9.168, "c": 16.954, "β": 104.41}, "minus_measured": {"volume": -1.15, "a": -0.071, "b": -0.068, "c": -0.418, "β": 0.32}, "volume_above_measured_percent": -4.0}, {"method": "revPBE", "program": "our DFT code", "caution": "Some of these results are doubtful; see the notes after them.", "values": {"volume": 38.22, "a": 8.801, "b": 9.457, "c": 22.711, "β": 103.93}, "minus_measured": {"volume": 9.74, "a": 0.016, "b": 0.221, "c": 5.339, "β": -0.16}, "volume_above_measured_percent": 34.2, "vCPU_hours": 1.8, "longest_run": "Our DFT code, revPBE relaxation (48 atoms, 12 k-points, 14 steps): 3.9 min on 16 vCPUs (Intel Xeon)"}, {"method": "RPBE", "program": "our DFT code", "caution": "Some of these results are doubtful; see the notes after them.", "values": {"volume": 37.5, "a": 8.815, "b": 9.543, "c": 21.925, "β": 102.58}, "minus_measured": {"volume": 9.02, "a": 0.03, "b": 0.307, "c": 4.553, "β": -1.51}, "volume_above_measured_percent": 31.7, "vCPU_hours": 1.9, "longest_run": "Our DFT code, RPBE single point with band energies (48 atoms, 9 k-points, bands at 45 k-points): 2.2 min on 16 vCPUs (Intel Xeon)"}], "GGAs with dispersion forces": [{"method": "BEEF-vdW", "program": "VASP 6.6.1", "values": {"volume": 31.09, "a": 8.84, "b": 9.421, "c": 18.438, "β": 103.59}, "minus_measured": {"volume": 2.61, "a": 0.055, "b": 0.185, "c": 1.066, "β": -0.5}, "volume_above_measured_percent": 9.2}, {"method": "optB86b-vdW", "program": "VASP 6.6.1", "values": {"volume": 27.79, "a": 8.779, "b": 9.197, "c": 17.071, "β": 104.54}, "minus_measured": {"volume": -0.69, "a": -0.006, "b": -0.039, "c": -0.301, "β": 0.45}, "volume_above_measured_percent": -2.4}, {"method": "optB88-vdW", "program": "VASP 6.6.1", "values": {"volume": 28.43, "a": 8.813, "b": 9.269, "c": 17.256, "β": 104.48}, "minus_measured": {"volume": -0.05, "a": 0.028, "b": 0.033, "c": -0.116, "β": 0.39}, "volume_above_measured_percent": -0.2}, {"method": "PBE+D3", "program": "our DFT code", "values": {"volume": 27.36, "a": 8.754, "b": 9.179, "c": 16.893, "β": 104.67}, "minus_measured": {"volume": -1.12, "a": -0.031, "b": -0.057, "c": -0.479, "β": 0.58}, "volume_above_measured_percent": -3.9, "vCPU_hours": 1.1, "longest_run": "Our DFT code, PBE+D3 single point with band energies (48 atoms, 12 k-points, bands at 33 k-points): 75 s on 16 vCPUs (Intel Xeon)"}, {"method": "rev-vdW-DF2", "program": "VASP 6.6.1", "values": {"volume": 27.93, "a": 8.781, "b": 9.209, "c": 17.123, "β": 104.49}, "minus_measured": {"volume": -0.55, "a": -0.004, "b": -0.027, "c": -0.249, "β": 0.4}, "volume_above_measured_percent": -1.9}, {"method": "revPBE+D3", "program": "our DFT code", "values": {"volume": 26.74, "a": 8.734, "b": 9.115, "c": 16.683, "β": 104.87}, "minus_measured": {"volume": -1.74, "a": -0.051, "b": -0.121, "c": -0.689, "β": 0.78}, "volume_above_measured_percent": -6.1, "vCPU_hours": 0.79, "longest_run": "Our DFT code, revPBE+D3 single point with band energies (48 atoms, 12 k-points, bands at 38 k-points): 36 s on 16 vCPUs (AMD EPYC)"}, {"method": "rVV10", "program": "VASP 6.6.1", "values": {"volume": 28.78, "a": 8.871, "b": 9.317, "c": 17.267, "β": 104.57}, "minus_measured": {"volume": 0.3, "a": 0.086, "b": 0.081, "c": -0.105, "β": 0.48}, "volume_above_measured_percent": 1.0}, {"method": "vdW-DF-cx", "program": "VASP 6.6.1", "values": {"volume": 27.29, "a": 8.746, "b": 9.143, "c": 16.926, "β": 104.57}, "minus_measured": {"volume": -1.19, "a": -0.039, "b": -0.093, "c": -0.446, "β": 0.48}, "volume_above_measured_percent": -4.2}, {"method": "vdW-DF2", "program": "VASP 6.6.1", "values": {"volume": 31.68, "a": 8.997, "b": 9.59, "c": 18.171, "β": 104.08}, "minus_measured": {"volume": 3.2, "a": 0.212, "b": 0.354, "c": 0.799, "β": -0.01}, "volume_above_measured_percent": 11.2}, {"method": "vdW-DF3-opt2", "program": "VASP 6.6.1", "values": {"volume": 27.67, "a": 8.769, "b": 9.181, "c": 17.044, "β": 104.52}, "minus_measured": {"volume": -0.81, "a": -0.016, "b": -0.055, "c": -0.328, "β": 0.43}, "volume_above_measured_percent": -2.8}], "meta-GGAs": [{"method": "LAK", "program": "VASP 6.6.1", "values": {"volume": 30.58, "a": 8.899, "b": 9.419, "c": 18.045, "β": 103.95}, "minus_measured": {"volume": 2.1, "a": 0.114, "b": 0.183, "c": 0.673, "β": -0.14}, "volume_above_measured_percent": 7.4}, {"method": "MS2", "program": "VASP 6.6.1", "values": {"volume": 28.95, "a": 8.791, "b": 9.251, "c": 17.608, "β": 103.99}, "minus_measured": {"volume": 0.47, "a": 0.006, "b": 0.015, "c": 0.236, "β": -0.1}, "volume_above_measured_percent": 1.6}, {"method": "r²SCAN", "program": "our DFT code", "values": {"volume": 29.61, "a": 8.799, "b": 9.33, "c": 17.833, "β": 103.91}, "minus_measured": {"volume": 1.13, "a": 0.014, "b": 0.094, "c": 0.461, "β": -0.18}, "volume_above_measured_percent": 3.9, "vCPU_hours": 1.4, "longest_run": "Our DFT code, r²SCAN relaxation (48 atoms, 12 k-points, 8 steps): 1.8 min on 16 vCPUs (Intel Xeon)"}, {"method": "r²SCAN", "program": "VASP 6.6.1", "values": {"volume": 29.59, "a": 8.796, "b": 9.32, "c": 17.847, "β": 103.9}, "minus_measured": {"volume": 1.11, "a": 0.011, "b": 0.084, "c": 0.475, "β": -0.19}, "volume_above_measured_percent": 3.9}, {"method": "r²SCAN+D3", "program": "our DFT code", "values": {"volume": 28.29, "a": 8.791, "b": 9.237, "c": 17.263, "β": 104.41}, "minus_measured": {"volume": -0.19, "a": 0.006, "b": 0.001, "c": -0.109, "β": 0.32}, "volume_above_measured_percent": -0.7, "vCPU_hours": 0.96, "longest_run": "Our DFT code, r²SCAN+D3 relaxation (48 atoms, 36 k-points, 2 steps): 49 s on 16 vCPUs (Intel Xeon)"}, {"method": "r²SCAN+D4", "program": "our DFT code", "values": {"volume": 28.63, "a": 8.798, "b": 9.263, "c": 17.398, "β": 104.3}, "minus_measured": {"volume": 0.15, "a": 0.013, "b": 0.027, "c": 0.026, "β": 0.21}, "volume_above_measured_percent": 0.5, "vCPU_hours": 1.2, "longest_run": "Our DFT code, r²SCAN+D4 single point with band energies (48 atoms, 12 k-points, bands at 37 k-points): 94 s on 16 vCPUs (Intel Xeon)"}, {"method": "r²SCAN+rVV10", "program": "our DFT code", "values": {"volume": 28.22, "a": 8.796, "b": 9.226, "c": 17.235, "β": 104.43}, "minus_measured": {"volume": -0.26, "a": 0.011, "b": -0.01, "c": -0.137, "β": 0.34}, "volume_above_measured_percent": -0.9, "vCPU_hours": 1.3, "longest_run": "Our DFT code, r²SCAN+rVV10 relaxation (48 atoms, 36 k-points, 2 steps): 79 s on 16 vCPUs (Intel Xeon)"}, {"method": "SCAN", "program": "VASP 6.6.1", "values": {"volume": 29.2, "a": 8.788, "b": 9.323, "c": 17.646, "β": 104.21}, "minus_measured": {"volume": 0.72, "a": 0.003, "b": 0.087, "c": 0.274, "β": 0.12}, "volume_above_measured_percent": 2.5}], "hybrid functionals": [{"method": "B3LYP", "program": "our DFT code", "caution": "Some of these results are doubtful; see the notes after them.", "values": {"volume": 34.99, "a": 8.815, "b": 9.489, "c": 20.598, "β": 102.85}, "minus_measured": {"volume": 6.51, "a": 0.03, "b": 0.253, "c": 3.226, "β": -1.24}, "volume_above_measured_percent": 22.9, "vCPU_hours": 6.6, "longest_run": "Our DFT code, B3LYP relaxation (48 atoms, 4 k-points, 10 steps): 6.0 min on 32 vCPUs (Intel Xeon)"}, {"method": "HSE06", "program": "our DFT code", "values": {"volume": 30.64, "a": 8.741, "b": 9.3, "c": 18.583, "β": 103.2}, "minus_measured": {"volume": 2.16, "a": -0.044, "b": 0.064, "c": 1.211, "β": -0.89}, "volume_above_measured_percent": 7.6, "vCPU_hours": 4.9, "longest_run": "Our DFT code, HSE06 single point with band energies (48 atoms, 4 k-points, bands at 2 k-points): 2.1 min on 32 vCPUs (Intel Xeon)"}, {"method": "HSE06", "program": "VASP 6.6.1", "values": {"volume": 30.44, "a": 8.763, "b": 9.228, "c": 18.556, "β": 103.15}, "minus_measured": {"volume": 1.96, "a": -0.022, "b": -0.008, "c": 1.184, "β": -0.94}, "volume_above_measured_percent": 6.9}, {"method": "HSE06+D3", "program": "our DFT code", "values": {"volume": 26.66, "a": 8.716, "b": 9.073, "c": 16.722, "β": 104.64}, "minus_measured": {"volume": -1.82, "a": -0.069, "b": -0.163, "c": -0.65, "β": 0.55}, "volume_above_measured_percent": -6.4, "vCPU_hours": 5.1, "longest_run": "Our DFT code, HSE06+D3 relaxation (48 atoms, 4 k-points, 8 steps): 6.2 min on 32 vCPUs (Intel Xeon)"}, {"method": "HSEsol", "program": "our DFT code", "values": {"volume": 27.86, "a": 8.725, "b": 9.162, "c": 17.245, "β": 104.05}, "minus_measured": {"volume": -0.62, "a": -0.06, "b": -0.074, "c": -0.127, "β": -0.04}, "volume_above_measured_percent": -2.2, "vCPU_hours": 26, "longest_run": "Our DFT code, HSEsol relaxation (48 atoms, 4 k-points, 9 steps): 39 min on 32 vCPUs (AMD EPYC)"}, {"method": "PBE0", "program": "our DFT code", "values": {"volume": 30.59, "a": 8.745, "b": 9.295, "c": 18.552, "β": 103.13}, "minus_measured": {"volume": 2.11, "a": -0.04, "b": 0.059, "c": 1.18, "β": -0.96}, "volume_above_measured_percent": 7.4, "vCPU_hours": 4.7, "longest_run": "Our DFT code, PBE0 relaxation (48 atoms, 4 k-points, 9 steps): 4.0 min on 32 vCPUs (AMD EPYC)"}, {"method": "r²SCAN0", "program": "our DFT code", "values": {"volume": 29.75, "a": 8.78, "b": 9.289, "c": 18.015, "β": 103.64}, "minus_measured": {"volume": 1.27, "a": -0.005, "b": 0.053, "c": 0.643, "β": -0.45}, "volume_above_measured_percent": 4.4, "vCPU_hours": 6.0, "longest_run": "Our DFT code, r²SCAN0 relaxation (48 atoms, 4 k-points, 7 steps): 6.8 min on 32 vCPUs (Intel Xeon)"}, {"method": "r²SCANh", "program": "our DFT code", "values": {"volume": 29.72, "a": 8.789, "b": 9.314, "c": 17.939, "β": 103.75}, "minus_measured": {"volume": 1.24, "a": 0.004, "b": 0.078, "c": 0.567, "β": -0.34}, "volume_above_measured_percent": 4.3, "vCPU_hours": 6.2, "longest_run": "Our DFT code, r²SCANh relaxation (48 atoms, 4 k-points, 6 steps): 6.9 min on 32 vCPUs (Intel Xeon)"}]}, "without_a_value": [{"methods": ["r²SCAN in ABINIT"], "why": "It gave no result. It was stopped before it finished."}, {"methods": ["r²SCAN-L in VASP"], "why": "Our set-up doesn't run it."}, {"methods": ["OFR2 in VASP"], "why": "Our set-up doesn't run it."}], "notes_on_the_results": {"notes_on_several_methods": [{"methods": ["BLYP", "revPBE", "RPBE", "B3LYP"], "note": "Its relaxation moved far from the starting structure, so its bonding may differ from the real crystal's."}, {"methods": ["BLYP", "revPBE", "RPBE", "B3LYP"], "note": "Its layers, chains or molecules are all but unbound in this functional, so its volume probably depends on where the relaxation stopped."}]}}